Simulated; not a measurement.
{"formula": "Nd2Zr2O7", "space_group": "Fd-3m", "property": "magnetic order and moments", "units": {"spin moment of Nd": "μB"}, "notes": ["A real order can be non-collinear, or repeat over a longer distance than any of the few arrangements that are calculated.", "An ordered moment that is measured by neutrons includes the orbital part, and in an antiferromagnet is lowered by zero-point fluctuations of the spins, while a calculated one is the spin within a sphere.", "An atom's calculated moment is the spin within a sphere whose radius is about 0.4 of its shortest bond. That isn't what is measured: in an ionic crystal it leaves out part of the ion's spin, a tenth in one test. So no difference from a measured moment is worked out.", "A calculated order is given here only by its sort, so an antiferromagnetic one may have another pattern than the measured one.", "The measured volume is a single paper's, mostly at room temperature, and other papers' can differ from it by 1 or 2%.", "A ground state's magnetic order is among collinear orders.", "A ground state's spin moment of Nd is of the spin within an atomic sphere.", "A hybrid's magnetic order is among a few collinear orders from r²SCAN's search.", "The starting structure is a measured one from the Crystallography Open Database, with 22 atoms in the primitive cell.", "Our PAW files hold the 4f electrons of Nd in the core, as those of a trivalent ion, so its 4f moments and levels are left out unless a method treats that shell by name.", "A method without structure_from relaxed the crystal itself. Its time sums all of its runs on this crystal, with any search of magnetic orders. A method with structure_from starts from that ground state, whose runs its time leaves out, and so does one with relaxed_again_from, which then relaxes the crystal by its own method. Runs on elements and free atoms, which many crystals share, are mostly left out too. Machines differ, so like runs' times can differ severalfold. K-points are counted before symmetry."], "measured": [{"quantity": "magnetic order", "value": "antiferromagnetic", "conditions": "in an all-in/all-out pattern, at 0.1 K, by neutron diffraction, on a powder", "source": "Xu et al., arXiv:1511.02749, 2015", "remark": "The calculation holds the 4f electrons of Nd in the core, and so leaves out their moments."}, {"quantity": "ordered moment of Nd", "value": 1.15, "conditions": "with smaller moments found in single crystals, at a very low temperature, by neutron diffraction, on a polycrystal", "source": "Léger et al., arXiv:2401.15027, 2024", "remark": "The calculation holds the 4f electrons of Nd in the core, and so leaves out their moments."}], "calculated": {"the local density approximation": [{"method": "LDA", "program": "our DFT code", "values": {"magnetic order": "none", "spin moment of Nd": 0.0}, "volume_above_measured_percent": -3.5, "vCPU_hours": 0.082, "longest_run": "Our DFT code, LDA relaxation (22 atoms, 3×3×3 k-mesh, 5 steps): 34 s on 4 vCPUs (AMD EPYC)"}], "GGAs": [{"method": "BLYP", "program": "our DFT code", "values": {"magnetic order": "none", "spin moment of Nd": 0.0}, "volume_above_measured_percent": 5.4, "vCPU_hours": 0.098, "longest_run": "Our DFT code, BLYP relaxation (22 atoms, 3×3×3 k-mesh, 6 steps): 45 s on 4 vCPUs (AMD EPYC)"}, {"method": "PBE", "program": "our DFT code", "values": {"magnetic order": "none", "spin moment of Nd": 0.0}, "volume_above_measured_percent": 2.3, "vCPU_hours": 0.092, "longest_run": "Our DFT code, PBE relaxation (22 atoms, 3×3×3 k-mesh, 5 steps): 40 s on 4 vCPUs (AMD EPYC)"}, {"method": "PBEsol", "program": "our DFT code", "values": {"magnetic order": "none", "spin moment of Nd": 0.0}, "volume_above_measured_percent": -1.1, "vCPU_hours": 0.071, "longest_run": "Our DFT code, PBEsol relaxation (22 atoms, 3×3×3 k-mesh, 4 steps): 22 s on 4 vCPUs (AMD EPYC)"}, {"method": "revPBE", "program": "our DFT code", "values": {"magnetic order": "none", "spin moment of Nd": 0.0}, "volume_above_measured_percent": 4.0, "vCPU_hours": 0.089, "longest_run": "Our DFT code, revPBE relaxation (22 atoms, 3×3×3 k-mesh, 5 steps): 32 s on 4 vCPUs (AMD EPYC)"}, {"method": "RPBE", "program": "our DFT code", "values": {"magnetic order": "none", "spin moment of Nd": 0.0}, "volume_above_measured_percent": 4.6, "vCPU_hours": 0.084, "longest_run": "Our DFT code, RPBE relaxation (22 atoms, 3×3×3 k-mesh, 5 steps): 32 s on 4 vCPUs (AMD EPYC)"}], "GGAs with dispersion forces": [{"method": "BEEF-vdW", "program": "VASP 6.6.1", "values": {"magnetic order": "none", "spin moment of Nd": 0.0}, "volume_above_measured_percent": 3.2}, {"method": "optB86b-vdW", "program": "VASP 6.6.1", "values": {"magnetic order": "none", "spin moment of Nd": 0.0}, "volume_above_measured_percent": 0.4}, {"method": "optB88-vdW", "program": "VASP 6.6.1", "values": {"magnetic order": "none", "spin moment of Nd": 0.0}, "volume_above_measured_percent": 1.5}, {"method": "PBE+D3", "program": "our DFT code", "values": {"magnetic order": "none", "spin moment of Nd": 0.0}, "volume_above_measured_percent": 0.5, "vCPU_hours": 0.097, "longest_run": "Our DFT code, PBE+D3 relaxation (22 atoms, 3×3×3 k-mesh, 5 steps): 43 s on 4 vCPUs (AMD EPYC)"}, {"method": "rev-vdW-DF2", "program": "VASP 6.6.1", "values": {"magnetic order": "none", "spin moment of Nd": 0.0}, "volume_above_measured_percent": 0.6}, {"method": "revPBE+D3", "program": "our DFT code", "values": {"magnetic order": "none", "spin moment of Nd": 0.0}, "volume_above_measured_percent": 0.7, "vCPU_hours": 0.097, "longest_run": "Our DFT code, revPBE+D3 relaxation (22 atoms, 3×3×3 k-mesh, 5 steps): 43 s on 4 vCPUs (AMD EPYC)"}, {"method": "rVV10", "program": "VASP 6.6.1", "values": {"magnetic order": "none", "spin moment of Nd": 0.0}, "volume_above_measured_percent": 3.4}, {"method": "vdW-DF-cx", "program": "VASP 6.6.1", "values": {"magnetic order": "none", "spin moment of Nd": 0.0}, "volume_above_measured_percent": -0.5}, {"method": "vdW-DF2", "program": "VASP 6.6.1", "values": {"magnetic order": "none", "spin moment of Nd": 0.0}, "volume_above_measured_percent": 7.2}, {"method": "vdW-DF3-opt2", "program": "VASP 6.6.1", "values": {"magnetic order": "none", "spin moment of Nd": 0.0}, "volume_above_measured_percent": 0.3}], "meta-GGAs": [{"method": "LAK", "program": "VASP 6.6.1", "values": {"magnetic order": "none", "spin moment of Nd": 0.0}, "volume_above_measured_percent": 3.3}, {"method": "MS2", "program": "VASP 6.6.1", "values": {"magnetic order": "none", "spin moment of Nd": 0.0}, "volume_above_measured_percent": -0.4}, {"method": "revTPSS", "program": "VASP 6.6.1", "values": {"magnetic order": "none", "spin moment of Nd": 0.0}, "volume_above_measured_percent": 0.7}, {"method": "r²SCAN", "program": "our DFT code", "values": {"magnetic order": "none", "spin moment of Nd": 0.0}, "volume_above_measured_percent": 0.7, "vCPU_hours": 0.057, "longest_run": "Our DFT code, r²SCAN single point (22 atoms, 3×3×3 k-mesh, spin-polarised): 13 s on 4 vCPUs (Intel Xeon)"}, {"method": "r²SCAN", "program": "VASP 6.6.1", "values": {"magnetic order": "none", "spin moment of Nd": 0.0}, "volume_above_measured_percent": 0.6}, {"method": "r²SCAN+D3", "program": "our DFT code", "values": {"magnetic order": "none", "spin moment of Nd": 0.0}, "volume_above_measured_percent": 0.0, "vCPU_hours": 0.098, "longest_run": "Our DFT code, r²SCAN+D3 relaxation (22 atoms, 3×3×3 k-mesh, 5 steps): 29 s on 4 vCPUs (AMD EPYC)"}, {"method": "r²SCAN+D4", "program": "our DFT code", "values": {"magnetic order": "none", "spin moment of Nd": 0.0}, "volume_above_measured_percent": 0.2, "vCPU_hours": 0.099, "longest_run": "Our DFT code, r²SCAN+D4 relaxation (22 atoms, 3×3×3 k-mesh, 5 steps): 31 s on 4 vCPUs (AMD EPYC)"}, {"method": "r²SCAN+rVV10", "program": "our DFT code", "values": {"magnetic order": "none", "spin moment of Nd": 0.0}, "volume_above_measured_percent": -0.1, "vCPU_hours": 0.091, "longest_run": "Our DFT code, r²SCAN+rVV10 relaxation (22 atoms, 3×3×3 k-mesh, 5 steps): 17 s on 4 vCPUs (AMD EPYC)"}, {"method": "SCAN", "program": "VASP 6.6.1", "values": {"magnetic order": "none", "spin moment of Nd": 0.0}, "volume_above_measured_percent": 0.2}], "hybrid functionals": [{"method": "B3LYP", "program": "our DFT code", "values": {"magnetic order": "none", "spin moment of Nd": 0.0}, "volume_above_measured_percent": 2.8, "vCPU_hours": 0.32, "longest_run": "Our DFT code, B3LYP relaxation (22 atoms, 2×2×2 k-mesh, 4 steps): 41 s on 16 vCPUs (AMD EPYC)"}, {"method": "HSE06", "program": "our DFT code", "values": {"magnetic order": "none", "spin moment of Nd": 0.0}, "volume_above_measured_percent": 0.0, "vCPU_hours": 0.47, "longest_run": "Our DFT code, HSE06 relaxation (22 atoms, 2×2×2 k-mesh, 4 steps): 63 s on 16 vCPUs (Intel Xeon)"}, {"method": "HSE06+D3", "program": "our DFT code", "values": {"magnetic order": "none", "spin moment of Nd": 0.0}, "volume_above_measured_percent": -2.1, "vCPU_hours": 0.5, "longest_run": "Our DFT code, HSE06+D3 relaxation (22 atoms, 2×2×2 k-mesh, 4 steps): 73 s on 16 vCPUs (Intel Xeon)"}, {"method": "HSEsol", "program": "our DFT code", "values": {"magnetic order": "none", "spin moment of Nd": 0.0}, "volume_above_measured_percent": -2.2, "vCPU_hours": 0.5, "longest_run": "Our DFT code, HSEsol relaxation (22 atoms, 2×2×2 k-mesh, 5 steps): 75 s on 16 vCPUs (Intel Xeon)"}, {"method": "PBE0", "program": "our DFT code", "values": {"magnetic order": "none", "spin moment of Nd": 0.0}, "volume_above_measured_percent": 0.1, "vCPU_hours": 0.62, "longest_run": "Our DFT code, PBE0 relaxation (22 atoms, 2×2×2 k-mesh, 4 steps): 77 s on 16 vCPUs (Intel Xeon)"}, {"method": "r²SCAN0", "program": "our DFT code", "values": {"magnetic order": "none", "spin moment of Nd": 0.0}, "volume_above_measured_percent": -0.5, "vCPU_hours": 0.37, "longest_run": "Our DFT code, r²SCAN0 relaxation (22 atoms, 2×2×2 k-mesh, 4 steps): 42 s on 16 vCPUs (AMD EPYC)"}, {"method": "r²SCANh", "program": "our DFT code", "values": {"magnetic order": "none", "spin moment of Nd": 0.0}, "volume_above_measured_percent": 0.2, "vCPU_hours": 0.49, "longest_run": "Our DFT code, r²SCANh relaxation (22 atoms, 2×2×2 k-mesh, 4 steps): 74 s on 16 vCPUs (Intel Xeon)"}]}, "without_a_value": [{"methods": ["AM05 in VASP"], "why": "It gave no result. The electrons did not reach self-consistency."}, {"methods": ["OFR2 in VASP"], "why": "Our set-up doesn't run it."}, {"methods": ["r²SCAN-L in VASP"], "why": "Our set-up doesn't run it."}]}